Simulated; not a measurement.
{"formula": "Cr", "space_group": "Im-3m", "property": "stiffness", "units": {"isotropic shear modulus": "GPa", "isotropic Young's modulus": "GPa", "elastic constant C₁₁": "GPa", "elastic constant C₁₂": "GPa", "elastic constant C₄₄": "GPa"}, "notes": ["Crystals usually soften as they warm, so a modulus that is measured at room temperature tends to lie below the true one at 0 K.", "The starting structure is a measured one from the Crystallography Open Database, with 1 atom in the primitive cell.", "Each ground state has the lowest of a few collinear magnetic orders, which needn't be the real crystal's.", "A method without structure_from relaxed the crystal itself. Its time sums all of its runs on this crystal, with any search of magnetic orders. A method with structure_from starts from that ground state, whose runs its time leaves out, and so does one with relaxed_again_from, which then relaxes the crystal by its own method. Runs on elements and free atoms, which many crystals share, are mostly left out too. Machines differ, so like runs' times can differ severalfold. K-points are counted before symmetry."], "caution": "Some of these results are doubtful; see the notes after them.", "measured": [{"quantity": "isotropic shear modulus", "value": 115, "source": "quoted by WebElements", "remark": "In a magnet, the spins and their domains can soften a measured modulus."}, {"quantity": "isotropic Young's modulus", "value": 280, "conditions": "on bulk chromium", "source": "quoted by Seghir and Arscott, Scientific Reports, 2015", "remark": "In a magnet, the spins and their domains can soften a measured modulus."}, {"quantity": "isotropic Poisson's ratio", "value": 0.21, "conditions": "at room temperature", "source": "quoted by Wikipedia"}, {"quantity": "elastic constant C₁₁", "value": 350, "conditions": "at room temperature, on a single crystal", "source": "quoted by Yousefpour and Bhattacharya, arXiv:2612.09144, 2026", "remark": "In a magnet, the spins and their domains can soften a measured modulus."}, {"quantity": "elastic constant C₁₂", "value": 67.8, "conditions": "at room temperature, on a single crystal", "source": "quoted by Yousefpour and Bhattacharya, arXiv:2612.09144, 2026", "remark": "In a magnet, the spins and their domains can soften a measured modulus."}, {"quantity": "elastic constant C₄₄", "value": 100.8, "conditions": "at room temperature, on a single crystal", "source": "quoted by Yousefpour and Bhattacharya, arXiv:2612.09144, 2026", "remark": "In a magnet, the spins and their domains can soften a measured modulus."}, {"quantity": "slope of the bulk modulus with pressure", "value": 4.74, "conditions": "in a third-order Birch–Murnaghan fit, at room temperature, by x-ray diffraction under pressure, on a powder", "source": "Anzellini et al., Scientific Reports, 2022"}], "calculated": {"the local density approximation": [{"method": "LDA", "program": "our DFT code", "structure_from": "LDA", "calculation": "small strains", "values": {"isotropic shear modulus": 136, "isotropic Young's modulus": 356, "isotropic Poisson's ratio": 0.304, "elastic constant C₁₁": 571, "elastic constant C₁₂": 168, "elastic constant C₄₄": 105}, "minus_measured": {"isotropic shear modulus": 21, "isotropic Young's modulus": 76, "isotropic Poisson's ratio": 0.094, "elastic constant C₁₁": 221, "elastic constant C₁₂": 100, "elastic constant C₄₄": 4}, "vCPU_hours": 0.032, "longest_run": "Our DFT code, LDA relaxation in a fixed cell for the elastic constants (1 atom, 34×34×34 k-mesh, 1 step): 15 s on 4 vCPUs (Intel Xeon)"}], "GGAs": [{"method": "AM05", "program": "VASP 6.6.1", "structure_from": "AM05", "calculation": "small strains", "values": {"isotropic shear modulus": 137, "isotropic Young's modulus": 353, "isotropic Poisson's ratio": 0.292, "elastic constant C₁₁": 540, "elastic constant C₁₂": 154, "elastic constant C₄₄": 108}, "minus_measured": {"isotropic shear modulus": 22, "isotropic Young's modulus": 73, "isotropic Poisson's ratio": 0.082, "elastic constant C₁₁": 190, "elastic constant C₁₂": 86, "elastic constant C₄₄": 7}}, {"method": "BLYP", "program": "our DFT code", "structure_from": "BLYP", "calculation": "small strains", "magnetic_order_of_its_ground_state": "antiferromagnetic", "values": {"isotropic shear modulus": 107, "isotropic Young's modulus": 263, "isotropic Poisson's ratio": 0.229, "elastic constant C₁₁": 385, "elastic constant C₁₂": 50.9, "elastic constant C₄₄": 79.0}, "minus_measured": {"isotropic shear modulus": -8, "isotropic Young's modulus": -17, "isotropic Poisson's ratio": 0.019, "elastic constant C₁₁": 35, "elastic constant C₁₂": -16.9, "elastic constant C₄₄": -21.8}, "vCPU_hours": 0.11, "longest_run": "Our DFT code, BLYP relaxation in a fixed cell for the elastic constants (2 atoms, 28×28×28 k-mesh, spin-polarised, 1 step): 15 s on 16 vCPUs (AMD EPYC)"}, {"method": "PBE", "program": "our DFT code", "structure_from": "PBE", "calculation": "small strains", "magnetic_order_of_its_ground_state": "antiferromagnetic", "values": {"isotropic shear modulus": 127, "isotropic Young's modulus": 311, "isotropic Poisson's ratio": 0.222, "elastic constant C₁₁": 437, "elastic constant C₁₂": 60.8, "elastic constant C₄₄": 97.6}, "minus_measured": {"isotropic shear modulus": 12, "isotropic Young's modulus": 31, "isotropic Poisson's ratio": 0.012, "elastic constant C₁₁": 87, "elastic constant C₁₂": -7.0, "elastic constant C₄₄": -3.2}, "vCPU_hours": 0.18, "longest_run": "Our DFT code, PBE relaxation in a fixed cell for the elastic constants (2 atoms, 28×28×28 k-mesh, spin-polarised, 1 step): 27 s on 16 vCPUs (AMD EPYC)"}, {"method": "PBEsol", "program": "our DFT code", "structure_from": "PBEsol", "calculation": "small strains", "values": {"isotropic shear modulus": 135, "isotropic Young's modulus": 350, "isotropic Poisson's ratio": 0.295, "elastic constant C₁₁": 540, "elastic constant C₁₂": 156, "elastic constant C₄₄": 107}, "minus_measured": {"isotropic shear modulus": 20, "isotropic Young's modulus": 70, "isotropic Poisson's ratio": 0.085, "elastic constant C₁₁": 190, "elastic constant C₁₂": 88, "elastic constant C₄₄": 6}, "vCPU_hours": 0.027, "longest_run": "Our DFT code, PBEsol relaxation in a fixed cell for the elastic constants (1 atom, 33×33×33 k-mesh, 1 step): 13 s on 4 vCPUs (Intel Xeon)"}, {"method": "revPBE", "program": "our DFT code", "structure_from": "revPBE", "calculation": "small strains", "magnetic_order_of_its_ground_state": "antiferromagnetic", "values": {"isotropic shear modulus": 122, "isotropic Young's modulus": 288, "isotropic Poisson's ratio": 0.182, "elastic constant C₁₁": 386, "elastic constant C₁₂": 33.2, "elastic constant C₄₄": 94.7}, "minus_measured": {"isotropic shear modulus": 7, "isotropic Young's modulus": 8, "isotropic Poisson's ratio": -0.028, "elastic constant C₁₁": 36, "elastic constant C₁₂": -34.6, "elastic constant C₄₄": -6.1}, "vCPU_hours": 0.087, "longest_run": "Our DFT code, revPBE relaxation in a fixed cell for the elastic constants (2 atoms, 28×28×28 k-mesh, spin-polarised, 1 step): 9 s on 16 vCPUs (AMD EPYC)"}, {"method": "RPBE", "program": "our DFT code", "structure_from": "RPBE", "calculation": "small strains", "magnetic_order_of_its_ground_state": "antiferromagnetic", "values": {"isotropic shear modulus": 120, "isotropic Young's modulus": 279, "isotropic Poisson's ratio": 0.166, "elastic constant C₁₁": 367, "elastic constant C₁₂": 24.8, "elastic constant C₄₄": 93.6}, "minus_measured": {"isotropic shear modulus": 5, "isotropic Young's modulus": -1, "isotropic Poisson's ratio": -0.044, "elastic constant C₁₁": 17, "elastic constant C₁₂": -43.0, "elastic constant C₄₄": -7.2}, "vCPU_hours": 0.1, "longest_run": "Our DFT code, RPBE relaxation in a fixed cell for the elastic constants (2 atoms, 28×28×28 k-mesh, spin-polarised, 1 step): 11 s on 16 vCPUs (AMD EPYC)"}], "GGAs with dispersion forces": [{"method": "BEEF-vdW", "program": "VASP 6.6.1", "structure_from": "BEEF-vdW", "calculation": "small strains", "magnetic_order_of_its_ground_state": "antiferromagnetic", "values": {"isotropic shear modulus": 124, "isotropic Young's modulus": 295, "isotropic Poisson's ratio": 0.185, "elastic constant C₁₁": 392, "elastic constant C₁₂": 37.7, "elastic constant C₄₄": 97.9}, "minus_measured": {"isotropic shear modulus": 9, "isotropic Young's modulus": 15, "isotropic Poisson's ratio": -0.025, "elastic constant C₁₁": 42, "elastic constant C₁₂": -30.1, "elastic constant C₄₄": -2.9}}, {"method": "optB86b-vdW", "program": "VASP 6.6.1", "structure_from": "optB86b-vdW", "calculation": "small strains", "magnetic_order_of_its_ground_state": "antiferromagnetic", "values": {"isotropic shear modulus": 132, "isotropic Young's modulus": 328, "isotropic Poisson's ratio": 0.247, "elastic constant C₁₁": 479, "elastic constant C₁₂": 85.1, "elastic constant C₄₄": 100}, "minus_measured": {"isotropic shear modulus": 17, "isotropic Young's modulus": 48, "isotropic Poisson's ratio": 0.037, "elastic constant C₁₁": 129, "elastic constant C₁₂": 17.3, "elastic constant C₄₄": -1}}, {"method": "optB88-vdW", "program": "VASP 6.6.1", "structure_from": "optB88-vdW", "calculation": "small strains", "magnetic_order_of_its_ground_state": "antiferromagnetic", "values": {"isotropic shear modulus": 124, "isotropic Young's modulus": 308, "isotropic Poisson's ratio": 0.242, "elastic constant C₁₁": 451, "elastic constant C₁₂": 72.5, "elastic constant C₄₄": 92.6}, "minus_measured": {"isotropic shear modulus": 9, "isotropic Young's modulus": 28, "isotropic Poisson's ratio": 0.032, "elastic constant C₁₁": 101, "elastic constant C₁₂": 4.7, "elastic constant C₄₄": -8.2}}, {"method": "PBE+D3", "program": "our DFT code", "structure_from": "PBE+D3", "calculation": "small strains", "magnetic_order_of_its_ground_state": "antiferromagnetic", "values": {"isotropic shear modulus": 138, "isotropic Young's modulus": 342, "isotropic Poisson's ratio": 0.241, "elastic constant C₁₁": 487, "elastic constant C₁₂": 86.5, "elastic constant C₄₄": 107}, "minus_measured": {"isotropic shear modulus": 23, "isotropic Young's modulus": 62, "isotropic Poisson's ratio": 0.031, "elastic constant C₁₁": 137, "elastic constant C₁₂": 18.7, "elastic constant C₄₄": 6}, "vCPU_hours": 0.15, "longest_run": "Our DFT code, PBE+D3 relaxation in a fixed cell for the elastic constants (2 atoms, 29×29×29 k-mesh, spin-polarised, 1 step): 19 s on 16 vCPUs (Intel Xeon)"}, {"method": "rev-vdW-DF2", "program": "VASP 6.6.1", "structure_from": "rev-vdW-DF2", "calculation": "small strains", "magnetic_order_of_its_ground_state": "antiferromagnetic, undecided", "values": {"isotropic shear modulus": 130, "isotropic Young's modulus": 325, "isotropic Poisson's ratio": 0.25, "elastic constant C₁₁": 477, "elastic constant C₁₂": 87.2, "elastic constant C₄₄": 98.6}, "minus_measured": {"isotropic shear modulus": 15, "isotropic Young's modulus": 45, "isotropic Poisson's ratio": 0.04, "elastic constant C₁₁": 127, "elastic constant C₁₂": 19.4, "elastic constant C₄₄": -2.2}}, {"method": "revPBE+D3", "program": "our DFT code", "structure_from": "revPBE+D3", "calculation": "small strains", "magnetic_order_of_its_ground_state": "antiferromagnetic", "values": {"isotropic shear modulus": 145, "isotropic Young's modulus": 357, "isotropic Poisson's ratio": 0.23, "elastic constant C₁₁": 496, "elastic constant C₁₂": 82.1, "elastic constant C₄₄": 114}, "minus_measured": {"isotropic shear modulus": 30, "isotropic Young's modulus": 77, "isotropic Poisson's ratio": 0.02, "elastic constant C₁₁": 146, "elastic constant C₁₂": 14.3, "elastic constant C₄₄": 13}, "vCPU_hours": 0.11, "longest_run": "Our DFT code, revPBE+D3 relaxation in a fixed cell for the elastic constants (2 atoms, 29×29×29 k-mesh, spin-polarised, 1 step): 12 s on 16 vCPUs (AMD EPYC)"}, {"method": "rVV10", "program": "VASP 6.6.1", "structure_from": "rVV10", "calculation": "small strains", "magnetic_order_of_its_ground_state": "antiferromagnetic, undecided", "values": {"isotropic shear modulus": 130, "isotropic Young's modulus": 323, "isotropic Poisson's ratio": 0.247, "elastic constant C₁₁": 457, "elastic constant C₁₂": 91.0, "elastic constant C₄₄": 103}, "minus_measured": {"isotropic shear modulus": 15, "isotropic Young's modulus": 43, "isotropic Poisson's ratio": 0.037, "elastic constant C₁₁": 107, "elastic constant C₁₂": 23.2, "elastic constant C₄₄": 2}}, {"method": "vdW-DF-cx", "program": "VASP 6.6.1", "structure_from": "vdW-DF-cx", "calculation": "small strains", "magnetic_order_of_its_ground_state": "antiferromagnetic, undecided", "values": {"isotropic shear modulus": 134, "isotropic Young's modulus": 335, "isotropic Poisson's ratio": 0.253, "elastic constant C₁₁": 491, "elastic constant C₁₂": 93.6, "elastic constant C₄₄": 102}, "minus_measured": {"isotropic shear modulus": 19, "isotropic Young's modulus": 55, "isotropic Poisson's ratio": 0.043, "elastic constant C₁₁": 141, "elastic constant C₁₂": 25.8, "elastic constant C₄₄": 1}}, {"method": "vdW-DF2", "program": "VASP 6.6.1", "structure_from": "vdW-DF2", "calculation": "small strains", "magnetic_order_of_its_ground_state": "antiferromagnetic", "values": {"isotropic shear modulus": 111, "isotropic Young's modulus": 272, "isotropic Poisson's ratio": 0.225, "elastic constant C₁₁": 382, "elastic constant C₁₂": 56.3, "elastic constant C₄₄": 85.2}, "minus_measured": {"isotropic shear modulus": -4, "isotropic Young's modulus": -8, "isotropic Poisson's ratio": 0.015, "elastic constant C₁₁": 32, "elastic constant C₁₂": -11.5, "elastic constant C₄₄": -15.6}}, {"method": "vdW-DF3-opt2", "program": "VASP 6.6.1", "structure_from": "vdW-DF3-opt2", "calculation": "small strains", "magnetic_order_of_its_ground_state": "antiferromagnetic, undecided", "values": {"isotropic shear modulus": 130, "isotropic Young's modulus": 327, "isotropic Poisson's ratio": 0.254, "elastic constant C₁₁": 481, "elastic constant C₁₂": 91.8, "elastic constant C₄₄": 98.9}, "minus_measured": {"isotropic shear modulus": 15, "isotropic Young's modulus": 47, "isotropic Poisson's ratio": 0.044, "elastic constant C₁₁": 131, "elastic constant C₁₂": 24.0, "elastic constant C₄₄": -1.9}}], "meta-GGAs": [{"method": "LAK", "program": "VASP 6.6.1", "structure_from": "LAK", "calculation": "small strains", "magnetic_order_of_its_ground_state": "antiferromagnetic", "values": {"isotropic shear modulus": 139, "isotropic Young's modulus": 310, "isotropic Poisson's ratio": 0.116, "elastic constant C₁₁": 348, "elastic constant C₁₂": 28.2, "elastic constant C₄₄": 127}, "minus_measured": {"isotropic shear modulus": 24, "isotropic Young's modulus": 30, "isotropic Poisson's ratio": -0.094, "elastic constant C₁₁": -2, "elastic constant C₁₂": -39.6, "elastic constant C₄₄": 26}}, {"method": "MS2", "program": "VASP 6.6.1", "structure_from": "MS2", "calculation": "small strains", "magnetic_order_of_its_ground_state": "antiferromagnetic", "notes": ["In our tests on magnetic metals, MS2's runs in VASP on one structure settled in states up to 0.17 eV per atom apart."], "values": {"isotropic shear modulus": 146, "isotropic Young's modulus": 333, "isotropic Poisson's ratio": 0.143, "elastic constant C₁₁": 396, "elastic constant C₁₂": 34.6, "elastic constant C₄₄": 126}, "minus_measured": {"isotropic shear modulus": 31, "isotropic Young's modulus": 53, "isotropic Poisson's ratio": -0.067, "elastic constant C₁₁": 46, "elastic constant C₁₂": -33.2, "elastic constant C₄₄": 25}}, {"method": "OFR2", "program": "VASP 6.6.1", "structure_from": "OFR2", "calculation": "small strains", "magnetic_order_of_its_ground_state": "antiferromagnetic", "values": {"isotropic shear modulus": 137, "isotropic Young's modulus": 317, "isotropic Poisson's ratio": 0.162, "elastic constant C₁₁": 414, "elastic constant C₁₂": 27.3, "elastic constant C₄₄": 108}, "minus_measured": {"isotropic shear modulus": 22, "isotropic Young's modulus": 37, "isotropic Poisson's ratio": -0.048, "elastic constant C₁₁": 64, "elastic constant C₁₂": -40.5, "elastic constant C₄₄": 7}}, {"method": "r²SCAN", "program": "our DFT code", "structure_from": "r²SCAN", "calculation": "small strains", "magnetic_order_of_its_ground_state": "antiferromagnetic", "values": {"isotropic shear modulus": 122, "isotropic Young's modulus": 266, "isotropic Poisson's ratio": 0.0877, "elastic constant C₁₁": 305, "elastic constant C₁₂": 9.1, "elastic constant C₄₄": 108}, "minus_measured": {"isotropic shear modulus": 7, "isotropic Young's modulus": -14, "isotropic Poisson's ratio": -0.1223, "elastic constant C₁₁": -45, "elastic constant C₁₂": -58.7, "elastic constant C₄₄": 7}, "vCPU_hours": 0.28, "longest_run": "Our DFT code, r²SCAN relaxation in a fixed cell for the elastic constants (2 atoms, 28×28×28 k-mesh, spin-polarised, 1 step): 33 s on 16 vCPUs (AMD EPYC)"}, {"method": "r²SCAN", "program": "VASP 6.6.1", "structure_from": "r²SCAN", "calculation": "small strains", "magnetic_order_of_its_ground_state": "antiferromagnetic", "values": {"isotropic shear modulus": 122, "isotropic Young's modulus": 265, "isotropic Poisson's ratio": 0.0822, "elastic constant C₁₁": 304, "elastic constant C₁₂": 6.6, "elastic constant C₄₄": 108}, "minus_measured": {"isotropic shear modulus": 7, "isotropic Young's modulus": -15, "isotropic Poisson's ratio": -0.1278, "elastic constant C₁₁": -46, "elastic constant C₁₂": -61.2, "elastic constant C₄₄": 7}}, {"method": "r²SCAN+D3", "program": "our DFT code", "structure_from": "r²SCAN+D3", "calculation": "small strains", "magnetic_order_of_its_ground_state": "antiferromagnetic", "values": {"isotropic shear modulus": 128, "isotropic Young's modulus": 279, "isotropic Poisson's ratio": 0.09, "elastic constant C₁₁": 324, "elastic constant C₁₂": 8.0, "elastic constant C₄₄": 111}, "minus_measured": {"isotropic shear modulus": 13, "isotropic Young's modulus": -1, "isotropic Poisson's ratio": -0.12, "elastic constant C₁₁": -26, "elastic constant C₁₂": -59.8, "elastic constant C₄₄": 10}, "vCPU_hours": 0.28, "longest_run": "Our DFT code, r²SCAN+D3 relaxation in a fixed cell for the elastic constants (2 atoms, 28×28×28 k-mesh, spin-polarised, 1 step): 28 s on 16 vCPUs (AMD EPYC)"}, {"method": "r²SCAN+D4", "program": "our DFT code", "structure_from": "r²SCAN+D4", "calculation": "small strains", "magnetic_order_of_its_ground_state": "antiferromagnetic", "values": {"isotropic shear modulus": 125, "isotropic Young's modulus": 273, "isotropic Poisson's ratio": 0.0898, "elastic constant C₁₁": 316, "elastic constant C₁₂": 8.8, "elastic constant C₄₄": 110}, "minus_measured": {"isotropic shear modulus": 10, "isotropic Young's modulus": -7, "isotropic Poisson's ratio": -0.1202, "elastic constant C₁₁": -34, "elastic constant C₁₂": -59.0, "elastic constant C₄₄": 9}, "vCPU_hours": 0.26, "longest_run": "Our DFT code, r²SCAN+D4 relaxation in a fixed cell for the elastic constants (2 atoms, 28×28×28 k-mesh, spin-polarised, 1 step): 28 s on 16 vCPUs (AMD EPYC)"}, {"method": "r²SCAN+rVV10", "program": "our DFT code", "structure_from": "r²SCAN+rVV10", "calculation": "small strains", "magnetic_order_of_its_ground_state": "antiferromagnetic", "values": {"isotropic shear modulus": 127, "isotropic Young's modulus": 276, "isotropic Poisson's ratio": 0.0914, "elastic constant C₁₁": 320, "elastic constant C₁₂": 9.3, "elastic constant C₄₄": 110}, "minus_measured": {"isotropic shear modulus": 12, "isotropic Young's modulus": -4, "isotropic Poisson's ratio": -0.1186, "elastic constant C₁₁": -30, "elastic constant C₁₂": -58.5, "elastic constant C₄₄": 9}, "vCPU_hours": 0.32, "longest_run": "Our DFT code, r²SCAN+rVV10 relaxation in a fixed cell for the elastic constants (2 atoms, 28×28×28 k-mesh, spin-polarised, 1 step): 32 s on 16 vCPUs (AMD EPYC)"}], "hybrid functionals": [{"method": "B3LYP", "program": "our DFT code", "structure_from": "B3LYP", "calculation": "small strains in a hybrid", "magnetic_order_of_its_ground_state": "antiferromagnetic", "notes": ["With unscreened exchange a metal's shear constants may be further off."], "caution": "Some of these results are doubtful; see the notes after them.", "values": {"isotropic shear modulus": 96.0, "isotropic Young's modulus": 212, "isotropic Poisson's ratio": 0.105, "elastic constant C₁₁": 232, "elastic constant C₁₂": 18.0, "elastic constant C₄₄": 89.3}, "minus_measured": {"isotropic shear modulus": -19.0, "isotropic Young's modulus": -68, "isotropic Poisson's ratio": -0.105, "elastic constant C₁₁": -118, "elastic constant C₁₂": -49.8, "elastic constant C₄₄": -11.5}, "vCPU_hours": 5.1, "longest_run": "Our DFT code, B3LYP single point for the elastic constants (2 atoms, 2,000 k-points, spin-polarised): 5.2 min on 16 vCPUs (Intel Xeon)", "notes_on_the_results": {"notes": ["Our DFT code strained the relaxed crystal in B3LYP. Its largest moment is 3.09 μB. Its stresses are corrected for a coarse k-mesh by runs of r²SCAN.", "With 2,000 k-points on the coarse mesh in place of 1,458, the bulk and shear moduli are 89.7 and 95.8 GPa, and single strains' stiffnesses move by up to 1%."]}}, {"method": "HSE06", "program": "our DFT code", "structure_from": "HSE06", "calculation": "small strains in HSE06", "magnetic_order_of_its_ground_state": "antiferromagnetic", "caution": "Some of these results are doubtful; see the notes after them.", "values": {"isotropic shear modulus": 100, "isotropic Young's modulus": 219, "isotropic Poisson's ratio": 0.0897, "elastic constant C₁₁": 225, "elastic constant C₁₂": 21.0, "elastic constant C₄₄": 99.5}, "minus_measured": {"isotropic shear modulus": -15, "isotropic Young's modulus": -61, "isotropic Poisson's ratio": -0.1203, "elastic constant C₁₁": -125, "elastic constant C₁₂": -46.8, "elastic constant C₄₄": -1.3}, "vCPU_hours": 3.6, "longest_run": "Our DFT code, HSE06 relaxation in a fixed cell for the elastic constants (2 atoms, 1,458 k-points, spin-polarised, 1 step): 3.8 min on 16 vCPUs (AMD EPYC)", "notes_on_the_results": {"notes": ["Our DFT code strained the relaxed crystal in HSE06. Its largest moment is 3.24 μB. Its stresses are corrected for a coarse k-mesh by runs of r²SCAN.", "With 2,000 k-points on the coarse mesh in place of 1,458, the bulk and shear moduli are 89.1 and 100 GPa, and single strains' stiffnesses move by up to 1%."]}}, {"method": "HSE06+D3", "program": "our DFT code", "structure_from": "HSE06+D3", "calculation": "small strains in HSE06", "magnetic_order_of_its_ground_state": "antiferromagnetic", "caution": "Some of these results are doubtful; see the notes after them.", "values": {"isotropic shear modulus": 123, "isotropic Young's modulus": 273, "isotropic Poisson's ratio": 0.107, "elastic constant C₁₁": 285, "elastic constant C₁₂": 31.2, "elastic constant C₄₄": 121}, "minus_measured": {"isotropic shear modulus": 8, "isotropic Young's modulus": -7, "isotropic Poisson's ratio": -0.103, "elastic constant C₁₁": -65, "elastic constant C₁₂": -36.6, "elastic constant C₄₄": 20}, "vCPU_hours": 3.6, "longest_run": "Our DFT code, HSE06+D3 single point for the elastic constants (2 atoms, 2,000 k-points, spin-polarised): 4.1 min on 16 vCPUs (Intel Xeon)", "notes_on_the_results": {"notes": ["Our DFT code strained the relaxed crystal in HSE06+D3. Its largest moment is 3.07 μB. Its stresses are corrected for a coarse k-mesh by runs of r²SCAN+rVV10.", "With 2,000 k-points on the coarse mesh in place of 1,458, the bulk and shear moduli are 116 and 123 GPa, and single strains' stiffnesses move by up to 1%."]}}, {"method": "HSEsol", "program": "our DFT code", "structure_from": "HSEsol", "calculation": "small strains in a hybrid", "magnetic_order_of_its_ground_state": "antiferromagnetic", "caution": "Some of these results are doubtful; see the notes after them.", "values": {"isotropic shear modulus": 117, "isotropic Young's modulus": 259, "isotropic Poisson's ratio": 0.107, "elastic constant C₁₁": 274, "elastic constant C₁₂": 27.7, "elastic constant C₄₄": 113}, "minus_measured": {"isotropic shear modulus": 2, "isotropic Young's modulus": -21, "isotropic Poisson's ratio": -0.103, "elastic constant C₁₁": -76, "elastic constant C₁₂": -40.1, "elastic constant C₄₄": 12}, "vCPU_hours": 4.1, "longest_run": "Our DFT code, HSEsol single point for the elastic constants (2 atoms, 2,000 k-points, spin-polarised): 3.5 min on 16 vCPUs (Intel Xeon)", "notes_on_the_results": {"notes": ["Our DFT code strained the relaxed crystal in HSEsol. Its largest moment is 3.06 μB. Its stresses are corrected for a coarse k-mesh by runs of r²SCAN.", "With 2,000 k-points on the coarse mesh in place of 1,458, the bulk and shear moduli are 110 and 117 GPa, and single strains' stiffnesses move by up to 1%."]}}, {"method": "r²SCAN0", "program": "our DFT code", "structure_from": "r²SCAN0", "calculation": "small strains in a hybrid", "magnetic_order_of_its_ground_state": "antiferromagnetic", "notes": ["With unscreened exchange a metal's shear constants may be further off."], "caution": "Some of these results are doubtful; see the notes after them.", "values": {"isotropic shear modulus": 100, "isotropic Young's modulus": 216, "isotropic Poisson's ratio": 0.0748, "elastic constant C₁₁": 216, "elastic constant C₁₂": 18.6, "elastic constant C₄₄": 101}, "minus_measured": {"isotropic shear modulus": -15, "isotropic Young's modulus": -64, "isotropic Poisson's ratio": -0.1352, "elastic constant C₁₁": -134, "elastic constant C₁₂": -49.2, "elastic constant C₄₄": 0}, "vCPU_hours": 5.0, "longest_run": "Our DFT code, r²SCAN0 single point for the elastic constants (2 atoms, 2,000 k-points, spin-polarised): 5.9 min on 16 vCPUs (Intel Xeon)", "notes_on_the_results": {"notes": ["Our DFT code strained the relaxed crystal in r²SCAN0. Its largest moment is 3.38 μB. Its stresses are corrected for a coarse k-mesh by runs of r²SCAN.", "With 2,000 k-points on the coarse mesh in place of 1,458, the bulk and shear moduli are 85.5 and 101 GPa, and single strains' stiffnesses move by up to 2%."]}}, {"method": "r²SCANh", "program": "our DFT code", "structure_from": "r²SCANh", "calculation": "small strains in a hybrid", "magnetic_order_of_its_ground_state": "antiferromagnetic", "notes": ["With unscreened exchange a metal's shear constants may be further off."], "caution": "Some of these results are doubtful; see the notes after them.", "values": {"isotropic shear modulus": 116, "isotropic Young's modulus": 256, "isotropic Poisson's ratio": 0.105, "elastic constant C₁₁": 272, "elastic constant C₁₂": 26.1, "elastic constant C₄₄": 112}, "minus_measured": {"isotropic shear modulus": 1, "isotropic Young's modulus": -24, "isotropic Poisson's ratio": -0.105, "elastic constant C₁₁": -78, "elastic constant C₁₂": -41.7, "elastic constant C₄₄": 11}, "vCPU_hours": 4.8, "longest_run": "Our DFT code, r²SCANh single point for the elastic constants (2 atoms, 2,000 k-points, spin-polarised): 4.3 min on 16 vCPUs (AMD EPYC)", "notes_on_the_results": {"notes": ["Our DFT code strained the relaxed crystal in r²SCANh. Its largest moment is 3.02 μB. Its stresses are corrected for a coarse k-mesh by runs of r²SCAN.", "With 2,000 k-points on the coarse mesh in place of 1,458, the bulk and shear moduli are 108 and 116 GPa, and single strains' stiffnesses move by up to 1%."]}}]}, "without_a_value": [{"methods": ["small strains, on PBE+U in our DFT code"], "why": "Our set-up doesn't run it: It has no ground state to start from. PBE+U's Hubbard U and elements' energies were fitted to oxides, and don't hold in an alloy."}, {"methods": ["small strains in a hybrid, on PBE0 in our DFT code"], "why": "It ran, and gave no value of this that we count. Its report says: There are no reliable elastic constants in PBE0. A cell loses over half of its gap, as it does where the electrons end in another state."}, {"methods": ["small strains, on SCAN in VASP"], "why": "It ran, and gave no value of this that we count. Its report says: Stiffness: no reliable result. A strained cell lies 1.9 meV per atom lower than it would if its stress were linear in the strain, so the stresses give no reliable elastic constants. That can happen where a strain lets an open shell's orbitals or spins settle into another state, or where the crystal is near an instability."}, {"methods": ["small strains, on revTPSS in VASP"], "why": "It ran, and gave no value of this that we count. Its report says: Stiffness: no reliable result. A strained cell lies 3.3 meV per atom lower than it would if its stress were linear in the strain, so the stresses give no reliable elastic constants. That can happen where a strain lets an open shell's orbitals or spins settle into another state, or where the crystal is near an instability."}], "notes_on_the_results": {"notes_on_several_methods": [{"methods": ["B3LYP", "HSE06", "HSE06+D3", "HSEsol", "r²SCAN0", "r²SCANh"], "note": "r²SCAN has next to no gap there, so that correction is rough."}]}}